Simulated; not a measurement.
{"formula": "Cu12Sb4S13", "space_group": "I-43m", "property": "formation and cohesive energy", "units": {"formation energy": "eV per atom", "cohesive energy": "eV per atom"}, "notes": ["A measured enthalpy of formation is usually for about 298 K, and from the elements in their standard states. It includes zero-point motion and the heat that the compound and its elements take up from 0 K, which a calculated formation energy leaves out.", "The measured volume is a single paper's, mostly at room temperature, and other papers' can differ from it by 1 or 2%.", "The starting structure is a measured one from the Crystallography Open Database, with 29 atoms in the primitive cell.", "Each ground state has the lowest of a few collinear magnetic orders, which needn't be the real crystal's.", "A method without structure_from relaxed the crystal itself. Its time sums all of its runs on this crystal, with any search of magnetic orders. A method with structure_from starts from that ground state, whose runs its time leaves out, and so does one with relaxed_again_from, which then relaxes the crystal by its own method. Runs on elements and free atoms, which many crystals share, are mostly left out too. Machines differ, so like runs' times can differ severalfold. K-points are counted before symmetry."], "notes_on_several_methods": [{"methods": ["BLYP", "revPBE", "RPBE", "BEEF-vdW", "vdW-DF2", "LAK", "MS2", "revTPSS", "r²SCAN in our DFT code", "r²SCAN in VASP 6.6.1", "r²SCAN+D3", "r²SCAN+D4", "r²SCAN+rVV10", "SCAN", "r²SCAN+rVV10, corrected for spin–orbit coupling", "r²SCAN, corrected for spin–orbit coupling"], "note": "The ground state's runs didn't search the filling of the open d or f shell, so a state of lower energy, perhaps with a gap, may have been missed."}], "measured": [{"quantity": "enthalpy of formation", "value": -0.332, "conditions": "at 298 K, by electromotive force measurements, taken here to be of the form with space group I-43m", "source": "quoted by Babanly et al., Kimya Problemleri, 2024"}, {"quantity": "cohesive energy", "value": 3.44, "conditions": "as an enthalpy, which we made from the first enthalpy of formation above and the elements' measured enthalpies of atomisation at 298 K", "source": "for the elements, Cox et al., CODATA Key Values for Thermodynamics, 1989; Li, A Compendium of Geochemistry, 2000, Table I-2, mostly from the NBS tables of 1982", "remark": "Vibrations, and the free atoms' spin–orbit coupling, usually put such a value below the cohesive energy that is calculated without them, most of all with light or with heavy elements."}], "calculated": {"the local density approximation": [{"method": "LDA", "program": "our DFT code", "notes": ["Its PAW files were made for PBE, and in tests two programs' LDA formation energies typically differed by 0.01 eV per atom, and by 0.02 in oxides."], "values": {"formation energy": -0.27}, "minus_measured": {"formation energy": 0.062}, "volume_above_measured_percent": -7.5, "magnetic_order": "none", "vCPU_hours": 2.2, "longest_run": "Our DFT code, LDA single point (29 atoms, 4×4×4 k-mesh, spin-polarised, light settings): 5.2 min on 4 vCPUs (Intel Xeon)"}], "GGAs": [{"method": "BLYP", "program": "our DFT code", "values": {"formation energy": -0.258}, "minus_measured": {"formation energy": 0.074}, "volume_above_measured_percent": 10.5, "magnetic_order": "ferromagnetic, undecided", "vCPU_hours": 7.4, "longest_run": "Our DFT code, BLYP single point (29 atoms, 4×4×4 k-mesh, spin-polarised, light settings): 8.0 min on 16 vCPUs (AMD EPYC)"}, {"method": "PBE", "program": "VASP 6.6.1", "values": {"formation energy": -0.227}, "minus_measured": {"formation energy": 0.105}, "volume_above_measured_percent": 1.9, "magnetic_order": "none"}, {"method": "PBE", "program": "our DFT code", "values": {"formation energy": -0.23}, "minus_measured": {"formation energy": 0.102}, "volume_above_measured_percent": 1.7, "magnetic_order": "none", "vCPU_hours": 3.2, "longest_run": "Our DFT code, PBE single point (29 atoms, 4×4×4 k-mesh, spin-polarised, light settings): 6.8 min on 4 vCPUs (Intel Xeon)"}, {"method": "PBEsol", "program": "our DFT code", "values": {"formation energy": -0.25}, "minus_measured": {"formation energy": 0.082}, "volume_above_measured_percent": -4.3, "magnetic_order": "none", "vCPU_hours": 2.0, "longest_run": "Our DFT code, PBEsol single point (29 atoms, 4×4×4 k-mesh, spin-polarised, light settings): 3.3 min on 4 vCPUs (Intel Xeon)"}, {"method": "PBEsol", "program": "VASP 6.6.1", "values": {"formation energy": -0.247}, "minus_measured": {"formation energy": 0.085}, "volume_above_measured_percent": -4.1, "magnetic_order": "none"}, {"method": "revPBE", "program": "our DFT code", "values": {"formation energy": -0.186}, "minus_measured": {"formation energy": 0.146}, "volume_above_measured_percent": 5.0, "magnetic_order": "ferromagnetic, undecided", "vCPU_hours": 5.4, "longest_run": "Our DFT code, revPBE single point (29 atoms, 4×4×4 k-mesh, spin-polarised, light settings): 3.6 min on 16 vCPUs (AMD EPYC)"}, {"method": "RPBE", "program": "our DFT code", "values": {"formation energy": -0.184}, "minus_measured": {"formation energy": 0.148}, "volume_above_measured_percent": 6.4, "magnetic_order": "ferromagnetic, undecided", "vCPU_hours": 5.2, "longest_run": "Our DFT code, RPBE relaxation (29 atoms, 5×5×5 k-mesh, spin-polarised, 7 steps): 4.6 min on 16 vCPUs (AMD EPYC)"}], "GGAs with dispersion forces": [{"method": "BEEF-vdW", "program": "VASP 6.6.1", "values": {"formation energy": -0.239}, "minus_measured": {"formation energy": 0.093}, "volume_above_measured_percent": 5.3, "magnetic_order": "ferromagnetic, undecided"}, {"method": "optB86b-vdW", "program": "VASP 6.6.1", "values": {"formation energy": -0.258}, "minus_measured": {"formation energy": 0.074}, "volume_above_measured_percent": -0.8, "magnetic_order": "none"}, {"method": "optB88-vdW", "program": "VASP 6.6.1", "values": {"formation energy": -0.285}, "minus_measured": {"formation energy": 0.047}, "volume_above_measured_percent": 1.9, "magnetic_order": "none"}, {"method": "PBE+D3", "program": "our DFT code", "values": {"formation energy": -0.223}, "minus_measured": {"formation energy": 0.109}, "volume_above_measured_percent": -3.6, "magnetic_order": "none", "vCPU_hours": 2.8, "longest_run": "Our DFT code, PBE+D3 single point (29 atoms, 4×4×4 k-mesh, spin-polarised, light settings): 5.3 min on 4 vCPUs (Intel Xeon)"}, {"method": "rev-vdW-DF2", "program": "VASP 6.6.1", "values": {"formation energy": -0.268}, "minus_measured": {"formation energy": 0.064}, "volume_above_measured_percent": -0.2, "magnetic_order": "none"}, {"method": "revPBE+D3", "program": "our DFT code", "values": {"formation energy": -0.195}, "minus_measured": {"formation energy": 0.137}, "volume_above_measured_percent": -6.0, "magnetic_order": "none", "vCPU_hours": 4.0, "longest_run": "Our DFT code, revPBE+D3 relaxation (29 atoms, 5×5×5 k-mesh, spin-polarised, 5 steps): 4.6 min on 16 vCPUs (Intel Xeon)"}, {"method": "rVV10", "program": "VASP 6.6.1", "values": {"formation energy": -0.262}, "minus_measured": {"formation energy": 0.07}, "volume_above_measured_percent": 3.5, "magnetic_order": "none"}, {"method": "vdW-DF-cx", "program": "VASP 6.6.1", "values": {"formation energy": -0.248}, "minus_measured": {"formation energy": 0.084}, "volume_above_measured_percent": -2.8, "magnetic_order": "none"}, {"method": "vdW-DF2", "program": "VASP 6.6.1", "values": {"formation energy": -0.32}, "minus_measured": {"formation energy": 0.012}, "volume_above_measured_percent": 13.9, "magnetic_order": "ferromagnetic, undecided"}, {"method": "vdW-DF3-opt2", "program": "VASP 6.6.1", "values": {"formation energy": -0.271}, "minus_measured": {"formation energy": 0.061}, "volume_above_measured_percent": -0.8, "magnetic_order": "none"}], "meta-GGAs": [{"method": "LAK", "program": "VASP 6.6.1", "values": {"formation energy": -0.361}, "minus_measured": {"formation energy": -0.029}, "volume_above_measured_percent": 6.5, "magnetic_order": "ferromagnetic"}, {"method": "MS2", "program": "VASP 6.6.1", "notes": ["In our tests on magnetic metals, MS2's runs in VASP on one structure settled in states up to 0.17 eV per atom apart."], "values": {"formation energy": -0.159}, "minus_measured": {"formation energy": 0.173}, "volume_above_measured_percent": -1.7, "magnetic_order": "ferromagnetic"}, {"method": "OFR2", "program": "VASP 6.6.1", "notes": ["In our tests this functional took one or more elements, which it isn't run on, to energies that seem too low by over 0.1 eV per atom. A compound could do the same."], "values": {"formation energy": -0.259}, "minus_measured": {"formation energy": 0.073}, "volume_above_measured_percent": -2.9, "magnetic_order": "none"}, {"method": "r²SCAN", "program": "our DFT code", "values": {"formation energy": -0.31, "cohesive energy": 3.6}, "minus_measured": {"formation energy": 0.022, "cohesive energy": 0.16}, "volume_above_measured_percent": -0.7, "magnetic_order": "ferromagnetic", "vCPU_hours": 12, "longest_run": "Our DFT code, r²SCAN single point (29 atoms, 3×3×3 k-mesh, spin-polarised, light settings): 6.2 min on 16 vCPUs (Intel Xeon)"}, {"method": "r²SCAN", "program": "VASP 6.6.1", "values": {"formation energy": -0.315, "cohesive energy": 3.59}, "minus_measured": {"formation energy": 0.017, "cohesive energy": 0.15}, "volume_above_measured_percent": -0.8, "magnetic_order": "ferromagnetic"}, {"method": "r²SCAN+D3", "program": "our DFT code", "values": {"formation energy": -0.297}, "minus_measured": {"formation energy": 0.035}, "volume_above_measured_percent": -2.9, "magnetic_order": "ferromagnetic", "vCPU_hours": 12, "longest_run": "Our DFT code, r²SCAN+D3 single point (29 atoms, 3×3×3 k-mesh, spin-polarised, light settings): 5.3 min on 16 vCPUs (Intel Xeon)"}, {"method": "r²SCAN+D4", "program": "our DFT code", "values": {"formation energy": -0.309}, "minus_measured": {"formation energy": 0.023}, "volume_above_measured_percent": -2.3, "magnetic_order": "ferromagnetic", "vCPU_hours": 9.8, "longest_run": "Our DFT code, r²SCAN+D4 single point (29 atoms, 4×4×4 k-mesh, spin-polarised, light settings): 5.8 min on 16 vCPUs (Intel Xeon)"}, {"method": "r²SCAN+rVV10", "program": "our DFT code", "values": {"formation energy": -0.309, "cohesive energy": 3.78}, "minus_measured": {"formation energy": 0.023, "cohesive energy": 0.34}, "volume_above_measured_percent": -2.3, "magnetic_order": "ferromagnetic", "vCPU_hours": 11, "longest_run": "Our DFT code, r²SCAN+rVV10 single point (29 atoms, 3×3×3 k-mesh, spin-polarised): 3.3 min on 4 vCPUs (Intel Xeon)"}, {"method": "r²SCAN-L", "program": "VASP 6.6.1", "notes": ["In our tests this functional took one or more elements, which it isn't run on, to energies that seem too low by over 0.1 eV per atom. A compound could do the same."], "values": {"formation energy": -0.291}, "minus_measured": {"formation energy": 0.041}, "volume_above_measured_percent": 0.6, "magnetic_order": "none"}, {"method": "SCAN", "program": "VASP 6.6.1", "values": {"formation energy": -0.28}, "minus_measured": {"formation energy": 0.052}, "volume_above_measured_percent": -1.6, "magnetic_order": "ferromagnetic"}, {"method": "r²SCAN+rVV10, corrected for spin–orbit coupling", "program": "our DFT code", "structure_from": "r²SCAN+rVV10", "spin_orbit_shift_from": {"formation energy": "r²SCAN+rVV10+SOC in our DFT code"}, "values": {"formation energy": -0.307}, "minus_measured": {"formation energy": 0.025}, "vCPU_hours": 3.0, "longest_run": "Our DFT code, r²SCAN+rVV10+SOC single point with density of states (29 atoms, 32 k-points, 256-point k-mesh for the density of states): 11 min on 16 vCPUs (AMD EPYC)"}, {"method": "r²SCAN, corrected for spin–orbit coupling", "program": "our DFT code", "structure_from": "r²SCAN", "spin_orbit_shift_from": {"formation energy": "r²SCAN+SOC in our DFT code"}, "values": {"formation energy": -0.308}, "minus_measured": {"formation energy": 0.024}, "vCPU_hours": 5.4, "longest_run": "Our DFT code, r²SCAN+SOC single point with density of states (29 atoms, 32 k-points, 256-point k-mesh for the density of states): 20 min on 16 vCPUs (Intel Xeon)"}], "hybrid functionals": [{"method": "HSE06", "program": "our DFT code", "values": {"formation energy": -0.311}, "minus_measured": {"formation energy": 0.021}, "volume_above_measured_percent": 2.1, "magnetic_order": "ferromagnetic, too faint to trust", "vCPU_hours": 35, "longest_run": "Our DFT code, HSE06 relaxation (29 atoms, 3×3×3 k-mesh, spin-polarised, 5 steps): 15 min on 32 vCPUs (Intel Xeon)"}, {"method": "HSE06+D3", "program": "our DFT code", "values": {"formation energy": -0.277}, "minus_measured": {"formation energy": 0.055}, "volume_above_measured_percent": -3.9, "magnetic_order": "ferromagnetic, too faint to trust", "vCPU_hours": 32, "longest_run": "Our DFT code, HSE06+D3 relaxation (29 atoms, 3×3×3 k-mesh, spin-polarised, 6 steps): 11 min on 32 vCPUs (AMD EPYC)"}, {"method": "HSEsol", "program": "our DFT code", "values": {"formation energy": -0.324}, "minus_measured": {"formation energy": 0.008}, "volume_above_measured_percent": -2.3, "magnetic_order": "ferromagnetic, too faint to trust", "vCPU_hours": 47, "longest_run": "Our DFT code, HSEsol relaxation (29 atoms, 3×3×3 k-mesh, spin-polarised, 6 steps): 31 min on 32 vCPUs (Intel Xeon)"}, {"method": "PBE0", "program": "our DFT code", "values": {"formation energy": -0.311}, "minus_measured": {"formation energy": 0.021}, "volume_above_measured_percent": 1.8, "magnetic_order": "ferromagnetic, too faint to trust", "vCPU_hours": 46, "longest_run": "Our DFT code, PBE0 relaxation (29 atoms, 3×3×3 k-mesh, spin-polarised, 6 steps): 26 min on 32 vCPUs (Intel Xeon)"}, {"method": "r²SCAN0", "program": "our DFT code", "values": {"formation energy": -0.371}, "minus_measured": {"formation energy": -0.039}, "volume_above_measured_percent": 0.6, "magnetic_order": "ferromagnetic, too faint to trust", "vCPU_hours": 34, "longest_run": "Our DFT code, r²SCAN0 relaxation (29 atoms, 3×3×3 k-mesh, spin-polarised, 6 steps): 15 min on 32 vCPUs (AMD EPYC)"}, {"method": "r²SCANh", "program": "our DFT code", "values": {"formation energy": -0.334}, "minus_measured": {"formation energy": -0.002}, "volume_above_measured_percent": -0.1, "magnetic_order": "ferromagnetic, too faint to trust", "vCPU_hours": 40, "longest_run": "Our DFT code, r²SCANh relaxation (29 atoms, 3×3×3 k-mesh, spin-polarised, 6 steps): 27 min on 32 vCPUs (Intel Xeon)"}, {"method": "HSE06, corrected for spin–orbit coupling", "program": "our DFT code", "structure_from": "HSE06", "spin_orbit_shift_from": {"formation energy": "r²SCAN+SOC in our DFT code"}, "values": {"formation energy": -0.308}, "minus_measured": {"formation energy": 0.024}, "vCPU_hours": 2.9, "longest_run": "Our DFT code, r²SCAN+SOC single point with density of states (29 atoms, 32 k-points, 256-point k-mesh for the density of states): 11 min on 16 vCPUs (AMD EPYC)"}]}, "without_a_value": [{"methods": ["B3LYP in our DFT code"], "why": "It ran, and gave no value of this that we count. Its report says: Elemental Sb couldn't be calculated in B3LYP, so there is no formation energy."}, {"methods": ["AM05 in VASP"], "why": "It ran, and gave no value of this that we count. Its report says: Elemental S couldn't be calculated in AM05, so there is no formation energy."}]}